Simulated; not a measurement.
{"formula": "Ni3Al", "space_group": "Pm-3m", "property": "magnetic order and moments", "units": {"net spin moment": "μB per formula unit"}, "notes": ["A real order can be non-collinear, or repeat over a longer distance than any of the few arrangements that are calculated.", "A measured moment includes the orbital part, which a calculation without spin–orbit coupling leaves out.", "A ground state's magnetic order is among collinear orders.", "A ground state's net spin moment is of the spins alone.", "A hybrid's magnetic order is among a few collinear orders from r²SCAN's search.", "The starting structure is a calculated one from the Materials Project, with 4 atoms in the primitive cell.", "Each ground state has the lowest of a few collinear magnetic orders, which needn't be the real crystal's.", "A method without structure_from relaxed the crystal itself. Its time sums all of its runs on this crystal, with any search of magnetic orders. A method with structure_from starts from that ground state, whose runs its time leaves out, and so does one with relaxed_again_from, which then relaxes the crystal by its own method. Runs on elements and free atoms, which many crystals share, are mostly left out too. Machines differ, so like runs' times can differ severalfold. K-points are counted before symmetry."], "measured": [{"quantity": "magnetic order", "value": "ferromagnetic", "conditions": "at low temperature", "source": "quoted by Niklowitz et al., arXiv:cond-mat/0411451, 2004"}, {"quantity": "net moment", "value": 0.225, "conditions": "at a low temperature", "source": "quoted by Niklowitz et al., arXiv:cond-mat/0411451, 2004"}], "calculated": {"the local density approximation": [{"method": "LDA", "program": "our DFT code", "qualified_as": {"magnetic order": "undecided"}, "values": {"magnetic order": "ferromagnetic", "net spin moment": 0.49}, "minus_measured": {"net spin moment": 0.27}, "vCPU_hours": 0.2, "longest_run": "Our DFT code, LDA relaxation (4 atoms, 5,324 k-points, spin-polarised, 4 steps): 62 s on 4 vCPUs (Intel Xeon)"}], "GGAs": [{"method": "AM05", "program": "VASP 6.6.1", "qualified_as": {"magnetic order": "undecided"}, "values": {"magnetic order": "ferromagnetic", "net spin moment": 0.66}, "minus_measured": {"net spin moment": 0.44}}, {"method": "BLYP", "program": "our DFT code", "values": {"magnetic order": "ferromagnetic", "net spin moment": 0.71}, "minus_measured": {"net spin moment": 0.48}, "vCPU_hours": 0.19, "longest_run": "Our DFT code, BLYP relaxation (4 atoms, 4,394 k-points, spin-polarised, 4 steps): 45 s on 4 vCPUs (Intel Xeon)"}, {"method": "PBE", "program": "VASP 6.6.1", "values": {"magnetic order": "ferromagnetic", "net spin moment": 0.75}, "minus_measured": {"net spin moment": 0.53}}, {"method": "PBE", "program": "our DFT code", "values": {"magnetic order": "ferromagnetic", "net spin moment": 0.74}, "minus_measured": {"net spin moment": 0.52}, "vCPU_hours": 0.19, "longest_run": "Our DFT code, PBE relaxation (4 atoms, 4,394 k-points, spin-polarised, 4 steps): 46 s on 4 vCPUs (Intel Xeon)"}, {"method": "PBEsol", "program": "our DFT code", "values": {"magnetic order": "ferromagnetic", "net spin moment": 0.7}, "minus_measured": {"net spin moment": 0.47}, "vCPU_hours": 0.17, "longest_run": "Our DFT code, PBEsol relaxation (4 atoms, 864 k-points, spin-polarised, 5 steps): 21 s on 4 vCPUs (Intel Xeon)"}, {"method": "PBEsol", "program": "VASP 6.6.1", "values": {"magnetic order": "ferromagnetic", "net spin moment": 0.71}, "minus_measured": {"net spin moment": 0.48}}, {"method": "revPBE", "program": "our DFT code", "values": {"magnetic order": "ferromagnetic", "net spin moment": 0.76}, "minus_measured": {"net spin moment": 0.54}, "vCPU_hours": 0.17, "longest_run": "Our DFT code, revPBE single point (8 atoms, 432 k-points, spin-polarised, light settings): 37 s on 4 vCPUs (Intel Xeon)"}, {"method": "RPBE", "program": "our DFT code", "values": {"magnetic order": "ferromagnetic", "net spin moment": 0.76}, "minus_measured": {"net spin moment": 0.54}, "vCPU_hours": 0.2, "longest_run": "Our DFT code, RPBE relaxation (4 atoms, 4,394 k-points, spin-polarised, 4 steps): 40 s on 4 vCPUs (Intel Xeon)"}], "GGAs with dispersion forces": [{"method": "BEEF-vdW", "program": "VASP 6.6.1", "values": {"magnetic order": "ferromagnetic", "net spin moment": 0.76}, "minus_measured": {"net spin moment": 0.54}}, {"method": "optB86b-vdW", "program": "VASP 6.6.1", "values": {"magnetic order": "ferromagnetic", "net spin moment": 0.71}, "minus_measured": {"net spin moment": 0.48}}, {"method": "optB88-vdW", "program": "VASP 6.6.1", "values": {"magnetic order": "ferromagnetic", "net spin moment": 0.71}, "minus_measured": {"net spin moment": 0.48}}, {"method": "PBE+D3", "program": "our DFT code", "values": {"magnetic order": "ferromagnetic", "net spin moment": 0.73}, "minus_measured": {"net spin moment": 0.51}, "vCPU_hours": 0.15, "longest_run": "Our DFT code, PBE+D3 relaxation (4 atoms, 5,324 k-points, spin-polarised, 4 steps): 22 s on 4 vCPUs (AMD EPYC)"}, {"method": "rev-vdW-DF2", "program": "VASP 6.6.1", "values": {"magnetic order": "ferromagnetic", "net spin moment": 0.71}, "minus_measured": {"net spin moment": 0.48}}, {"method": "revPBE+D3", "program": "our DFT code", "values": {"magnetic order": "ferromagnetic", "net spin moment": 0.73}, "minus_measured": {"net spin moment": 0.51}, "vCPU_hours": 0.14, "longest_run": "Our DFT code, revPBE+D3 relaxation (4 atoms, 5,324 k-points, spin-polarised, 2 steps): 34 s on 4 vCPUs (Intel Xeon)"}, {"method": "rVV10", "program": "VASP 6.6.1", "values": {"magnetic order": "ferromagnetic", "net spin moment": 0.75}, "minus_measured": {"net spin moment": 0.53}}, {"method": "vdW-DF-cx", "program": "VASP 6.6.1", "values": {"magnetic order": "ferromagnetic", "net spin moment": 0.71}, "minus_measured": {"net spin moment": 0.48}}, {"method": "vdW-DF2", "program": "VASP 6.6.1", "values": {"magnetic order": "ferromagnetic", "net spin moment": 0.72}, "minus_measured": {"net spin moment": 0.49}}, {"method": "vdW-DF3-opt2", "program": "VASP 6.6.1", "values": {"magnetic order": "ferromagnetic", "net spin moment": 0.71}, "minus_measured": {"net spin moment": 0.48}}], "meta-GGAs": [{"method": "LAK", "program": "VASP 6.6.1", "values": {"magnetic order": "ferromagnetic", "net spin moment": 1.09}, "minus_measured": {"net spin moment": 0.87}}, {"method": "MS2", "program": "VASP 6.6.1", "notes": ["In our tests on magnetic metals, MS2's runs in VASP on one structure settled in states up to 0.17 eV per atom apart."], "values": {"magnetic order": "ferromagnetic", "net spin moment": 1.01}, "minus_measured": {"net spin moment": 0.79}}, {"method": "OFR2", "program": "VASP 6.6.1", "values": {"magnetic order": "ferromagnetic", "net spin moment": 0.81}, "minus_measured": {"net spin moment": 0.59}}, {"method": "revTPSS", "program": "VASP 6.6.1", "values": {"magnetic order": "ferromagnetic", "net spin moment": 0.81}, "minus_measured": {"net spin moment": 0.59}}, {"method": "r²SCAN", "program": "our DFT code", "notes": ["In our tests r²SCAN made most magnetic metals' net moments too large, a few by over half. A weak moment can be several times too large, and even a large one may not be real."], "values": {"magnetic order": "ferromagnetic", "net spin moment": 0.9}, "minus_measured": {"net spin moment": 0.68}, "vCPU_hours": 0.61, "longest_run": "Our DFT code, r²SCAN single point (8 atoms, 432 k-points, spin-polarised, light settings): 2.6 min on 4 vCPUs (Intel Xeon)"}, {"method": "r²SCAN", "program": "VASP 6.6.1", "notes": ["In our tests r²SCAN made most magnetic metals' net moments too large, a few by over half. A weak moment can be several times too large, and even a large one may not be real."], "values": {"magnetic order": "ferromagnetic", "net spin moment": 0.9}, "minus_measured": {"net spin moment": 0.68}}, {"method": "r²SCAN", "program": "ABINIT 10.8.3", "notes": ["In our tests r²SCAN made most magnetic metals' net moments too large, a few by over half. A weak moment can be several times too large, and even a large one may not be real."], "values": {"magnetic order": "ferromagnetic", "net spin moment": 0.9}, "minus_measured": {"net spin moment": 0.68}}, {"method": "r²SCAN+D3", "program": "our DFT code", "notes": ["In our tests, without D3, r²SCAN made most magnetic metals' net moments too large, a few by over half. A weak moment can be several times too large, and even a large one may not be real."], "values": {"magnetic order": "ferromagnetic", "net spin moment": 0.88}, "minus_measured": {"net spin moment": 0.66}, "vCPU_hours": 0.43, "longest_run": "Our DFT code, r²SCAN+D3 single point (8 atoms, 432 k-points, spin-polarised, light settings): 47 s on 4 vCPUs (AMD EPYC)"}, {"method": "r²SCAN+D4", "program": "our DFT code", "notes": ["In our tests, without D4, r²SCAN made most magnetic metals' net moments too large, a few by over half. A weak moment can be several times too large, and even a large one may not be real."], "values": {"magnetic order": "ferromagnetic", "net spin moment": 0.89}, "minus_measured": {"net spin moment": 0.67}, "vCPU_hours": 0.49, "longest_run": "Our DFT code, r²SCAN+D4 single point (8 atoms, 432 k-points, spin-polarised, light settings): 87 s on 4 vCPUs (Intel Xeon)"}, {"method": "r²SCAN+rVV10", "program": "our DFT code", "notes": ["In our tests, without rVV10, r²SCAN made most magnetic metals' net moments too large, a few by over half. A weak moment can be several times too large, and even a large one may not be real."], "values": {"magnetic order": "ferromagnetic", "net spin moment": 0.89}, "minus_measured": {"net spin moment": 0.67}, "vCPU_hours": 0.51, "longest_run": "Our DFT code, r²SCAN+rVV10 single point (8 atoms, 432 k-points, spin-polarised, light settings): 71 s on 4 vCPUs (Intel Xeon)"}], "hybrid functionals": [{"method": "B3LYP", "program": "our DFT code", "qualified_as": {"magnetic order": "its energy against the other sort of order wasn't established"}, "values": {"magnetic order": "ferromagnetic", "net spin moment": 1.03}, "minus_measured": {"net spin moment": 0.81}, "vCPU_hours": 1.7, "longest_run": "Our DFT code, r²SCAN single point (8 atoms, 432 k-points, spin-polarised, light settings): 2.6 min on 4 vCPUs (Intel Xeon)"}, {"method": "HSE06", "program": "our DFT code", "qualified_as": {"magnetic order": "its energy against the other sort of order wasn't established"}, "values": {"magnetic order": "ferromagnetic", "net spin moment": 1.24}, "minus_measured": {"net spin moment": 1.01}, "vCPU_hours": 1.5, "longest_run": "Our DFT code, r²SCAN single point (8 atoms, 432 k-points, spin-polarised, light settings): 2.6 min on 4 vCPUs (Intel Xeon)"}, {"method": "HSE06+D3", "program": "our DFT code", "qualified_as": {"magnetic order": "its energy against the other sort of order wasn't established"}, "values": {"magnetic order": "ferromagnetic", "net spin moment": 1.23}, "minus_measured": {"net spin moment": 1.0}, "vCPU_hours": 1.6, "longest_run": "Our DFT code, HSE06+D3 relaxation (4 atoms, 500 k-points, spin-polarised, 5 steps): 2.2 min on 16 vCPUs (Intel Xeon)"}, {"method": "HSEsol", "program": "our DFT code", "qualified_as": {"magnetic order": "its energy against the other sort of order wasn't established"}, "values": {"magnetic order": "ferromagnetic", "net spin moment": 1.23}, "minus_measured": {"net spin moment": 1.0}, "vCPU_hours": 1.8, "longest_run": "Our DFT code, r²SCAN single point (8 atoms, 432 k-points, spin-polarised, light settings): 2.6 min on 4 vCPUs (Intel Xeon)"}, {"method": "PBE0", "program": "our DFT code", "qualified_as": {"magnetic order": "its energy against the other sort of order wasn't established"}, "values": {"magnetic order": "ferromagnetic", "net spin moment": 1.24}, "minus_measured": {"net spin moment": 1.01}, "vCPU_hours": 2.1, "longest_run": "Our DFT code, r²SCAN single point (8 atoms, 432 k-points, spin-polarised, light settings): 2.6 min on 4 vCPUs (Intel Xeon)"}, {"method": "r²SCAN0", "program": "our DFT code", "qualified_as": {"magnetic order": "its energy against the other sort of order wasn't established"}, "values": {"magnetic order": "ferromagnetic", "net spin moment": 1.27}, "minus_measured": {"net spin moment": 1.04}, "vCPU_hours": 2.5, "longest_run": "Our DFT code, r²SCAN single point (8 atoms, 432 k-points, spin-polarised, light settings): 2.6 min on 4 vCPUs (Intel Xeon)"}, {"method": "r²SCANh", "program": "our DFT code", "qualified_as": {"magnetic order": "its energy against the other sort of order wasn't established"}, "values": {"magnetic order": "ferromagnetic", "net spin moment": 1.04}, "minus_measured": {"net spin moment": 0.82}, "vCPU_hours": 1.5, "longest_run": "Our DFT code, r²SCAN single point (8 atoms, 432 k-points, spin-polarised, light settings): 2.6 min on 4 vCPUs (Intel Xeon)"}]}, "without_a_value": [{"methods": ["PBE+U in our DFT code"], "why": "Our set-up doesn't run it: PBE+U's Hubbard U and elements' energies were fitted to oxides, and don't hold in an alloy."}, {"methods": ["SCAN in VASP"], "why": "Our set-up doesn't run it."}, {"methods": ["r²SCAN-L in VASP"], "why": "It gave no result. The electrons settled in another state when the bands were calculated."}]}